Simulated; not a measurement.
{"formula": "BaSO4", "space_group": "Pnma", "property": "permittivity and refractive index", "units": {}, "notes": ["An index that is measured with visible or near-infrared light lies above its long-wavelength limit, and the more so the nearer the light is to the gap.", "The starting structure is a measured one from the Crystallography Open Database, with 24 atoms in the primitive cell.", "A method without structure_from relaxed the crystal itself. Its time sums all of its runs on this crystal, with any search of magnetic orders. A method with structure_from starts from that ground state, whose runs its time leaves out, and so does one with relaxed_again_from, which then relaxes the crystal by its own method. Runs on elements and free atoms, which many crystals share, are mostly left out too. Machines differ, so like runs' times can differ severalfold. K-points are counted before symmetry."], "notes_on_several_methods": [{"methods": ["B3LYP, of the electrons alone, at long wavelengths", "HSE06+D3, of the electrons alone, at long wavelengths", "HSE06, of the electrons alone, at long wavelengths", "HSEsol, of the electrons alone, at long wavelengths", "PBE0, of the electrons alone, at long wavelengths", "r²SCAN0, of the electrons alone, at long wavelengths", "r²SCANh, of the electrons alone, at long wavelengths"], "note": "The force constants come from a coarser k-mesh than usual, and are corrected by the change that r²SCAN shows between the two."}], "measured": [{"quantity": "refractive index along a", "value": 1.648, "conditions": "for visible light polarised along a", "source": "assessed by Fleischer et al., U.S. Geological Survey Bulletin 1627, 1984", "remark": "In this crystal's measurements, a, b and c should be those of about 8.88, 5.45 and 7.16 Å. They haven't been renamed to suit the calculated cell, which may name its axes otherwise, as may the papers."}, {"quantity": "refractive index along b", "value": 1.637, "conditions": "for visible light polarised along b", "source": "assessed by Fleischer et al., U.S. Geological Survey Bulletin 1627, 1984", "remark": "In this crystal's measurements, a, b and c should be those of about 8.88, 5.45 and 7.16 Å. They haven't been renamed to suit the calculated cell, which may name its axes otherwise, as may the papers."}, {"quantity": "refractive index along c", "value": 1.636, "conditions": "for visible light polarised along c", "source": "assessed by Fleischer et al., U.S. Geological Survey Bulletin 1627, 1984", "remark": "In this crystal's measurements, a, b and c should be those of about 8.88, 5.45 and 7.16 Å. They haven't been renamed to suit the calculated cell, which may name its axes otherwise, as may the papers."}], "calculated": {"the local density approximation": [{"method": "LDA, of the electrons alone, at long wavelengths", "program": "our DFT code", "structure_from": "LDA", "calculation": "the dielectric response", "qualified_as": {"refractive index along a": "not at the measured wavelength", "refractive index along b": "not at the measured wavelength", "refractive index along c": "not at the measured wavelength"}, "values": {"refractive index along a": 1.74, "refractive index along b": 1.73, "refractive index along c": 1.73}, "vCPU_hours": 1.1, "longest_run": "Our DFT code, LDA DFPT Γ-point phonons, permittivity and Born charges with their ground state (24 atoms, 36 k-points): 4.0 min on 16 vCPUs (Intel Xeon)"}], "GGAs": [{"method": "BLYP, of the electrons alone, at long wavelengths", "program": "our DFT code", "structure_from": "BLYP", "calculation": "the dielectric response", "qualified_as": {"refractive index along a": "not at the measured wavelength", "refractive index along b": "not at the measured wavelength", "refractive index along c": "not at the measured wavelength"}, "values": {"refractive index along a": 1.66, "refractive index along b": 1.65, "refractive index along c": 1.65}, "vCPU_hours": 0.75, "longest_run": "Our DFT code, BLYP DFPT Γ-point phonons, permittivity and Born charges with their ground state (24 atoms, 24 k-points): 2.8 min on 16 vCPUs (AMD EPYC)"}, {"method": "PBE, of the electrons alone, at long wavelengths", "program": "our DFT code", "structure_from": "PBE", "calculation": "the dielectric response", "qualified_as": {"refractive index along a": "not at the measured wavelength", "refractive index along b": "not at the measured wavelength", "refractive index along c": "not at the measured wavelength"}, "values": {"refractive index along a": 1.69, "refractive index along b": 1.67, "refractive index along c": 1.67}, "vCPU_hours": 1.2, "longest_run": "Our DFT code, PBE DFPT Γ-point phonons, permittivity and Born charges with their ground state (24 atoms, 24 k-points): 4.6 min on 16 vCPUs (AMD EPYC)"}, {"method": "PBEsol, of the electrons alone, at long wavelengths", "program": "our DFT code", "structure_from": "PBEsol", "calculation": "the dielectric response", "qualified_as": {"refractive index along a": "not at the measured wavelength", "refractive index along b": "not at the measured wavelength", "refractive index along c": "not at the measured wavelength"}, "values": {"refractive index along a": 1.72, "refractive index along b": 1.71, "refractive index along c": 1.71}, "vCPU_hours": 1.0, "longest_run": "Our DFT code, PBEsol DFPT Γ-point phonons, permittivity and Born charges with their ground state (24 atoms, 36 k-points): 3.8 min on 16 vCPUs (Intel Xeon)"}, {"method": "revPBE, of the electrons alone, at long wavelengths", "program": "our DFT code", "structure_from": "revPBE", "calculation": "the dielectric response", "qualified_as": {"refractive index along a": "not at the measured wavelength", "refractive index along b": "not at the measured wavelength", "refractive index along c": "not at the measured wavelength"}, "values": {"refractive index along a": 1.66, "refractive index along b": 1.65, "refractive index along c": 1.65}, "vCPU_hours": 1.0, "longest_run": "Our DFT code, revPBE DFPT Γ-point phonons, permittivity and Born charges with their ground state (24 atoms, 24 k-points): 3.8 min on 16 vCPUs (Intel Xeon)"}, {"method": "RPBE, of the electrons alone, at long wavelengths", "program": "our DFT code", "structure_from": "RPBE", "calculation": "the dielectric response", "qualified_as": {"refractive index along a": "not at the measured wavelength", "refractive index along b": "not at the measured wavelength", "refractive index along c": "not at the measured wavelength"}, "values": {"refractive index along a": 1.65, "refractive index along b": 1.64, "refractive index along c": 1.64}, "vCPU_hours": 0.7, "longest_run": "Our DFT code, RPBE DFPT Γ-point phonons, permittivity and Born charges with their ground state (24 atoms, 24 k-points): 2.6 min on 16 vCPUs (AMD EPYC)"}], "GGAs with dispersion forces": [{"method": "PBE+D3, of the electrons alone, at long wavelengths", "program": "our DFT code", "structure_from": "PBE+D3", "calculation": "the dielectric response", "qualified_as": {"refractive index along a": "not at the measured wavelength", "refractive index along b": "not at the measured wavelength", "refractive index along c": "not at the measured wavelength"}, "values": {"refractive index along a": 1.7, "refractive index along b": 1.69, "refractive index along c": 1.69}, "vCPU_hours": 1.6, "longest_run": "Our DFT code, PBE+D3 DFPT Γ-point phonons, permittivity and Born charges with their ground state (24 atoms, 36 k-points): 5.9 min on 16 vCPUs (AMD EPYC)"}, {"method": "revPBE+D3, of the electrons alone, at long wavelengths", "program": "our DFT code", "structure_from": "revPBE+D3", "calculation": "the dielectric response", "qualified_as": {"refractive index along a": "not at the measured wavelength", "refractive index along b": "not at the measured wavelength", "refractive index along c": "not at the measured wavelength"}, "values": {"refractive index along a": 1.69, "refractive index along b": 1.68, "refractive index along c": 1.68}, "vCPU_hours": 1.4, "longest_run": "Our DFT code, revPBE+D3 DFPT Γ-point phonons, permittivity and Born charges with their ground state (24 atoms, 36 k-points): 5.3 min on 16 vCPUs (Intel Xeon)"}], "meta-GGAs": [{"method": "r²SCAN+D3, of the electrons alone, at long wavelengths", "program": "our DFT code", "structure_from": "r²SCAN+D3", "calculation": "the dielectric response", "qualified_as": {"refractive index along a": "not at the measured wavelength", "refractive index along b": "not at the measured wavelength", "refractive index along c": "not at the measured wavelength"}, "values": {"refractive index along a": 1.67, "refractive index along b": 1.65, "refractive index along c": 1.65}, "vCPU_hours": 0.9, "longest_run": "Our DFT code, r²SCAN+D3 DFPT Γ-point phonons, permittivity and Born charges with their ground state (24 atoms, 36 k-points): 3.4 min on 16 vCPUs (AMD EPYC)"}, {"method": "r²SCAN, of the electrons alone, at long wavelengths", "program": "our DFT code", "structure_from": "r²SCAN", "calculation": "the dielectric response", "qualified_as": {"refractive index along a": "not at the measured wavelength", "refractive index along b": "not at the measured wavelength", "refractive index along c": "not at the measured wavelength"}, "values": {"refractive index along a": 1.66, "refractive index along b": 1.65, "refractive index along c": 1.65}, "vCPU_hours": 1.0, "longest_run": "Our DFT code, r²SCAN DFPT Γ-point phonons, permittivity and Born charges with their ground state (24 atoms, 36 k-points): 3.8 min on 16 vCPUs (AMD EPYC)"}, {"method": "r²SCAN, of the electrons alone, at long wavelengths", "program": "VASP 6.6.1", "structure_from": "r²SCAN", "calculation": "the dielectric response", "qualified_as": {"refractive index along a": "not at the measured wavelength", "refractive index along b": "not at the measured wavelength", "refractive index along c": "not at the measured wavelength"}, "notes": ["VASP calculated the response to a field from finite fields, and the vibrations at Γ from displacements in r²SCAN, for the crystal as our DFT code relaxed it."], "values": {"refractive index along a": 1.66, "refractive index along b": 1.65, "refractive index along c": 1.65}}, {"method": "r²SCAN, of the electrons alone, at long wavelengths", "program": "our DFT code", "structure_from": "r²SCAN+rVV10", "calculation": "the dielectric response", "qualified_as": {"refractive index along a": "not at the measured wavelength", "refractive index along b": "not at the measured wavelength", "refractive index along c": "not at the measured wavelength"}, "values": {"refractive index along a": 1.67, "refractive index along b": 1.66, "refractive index along c": 1.66}, "vCPU_hours": 2.4, "longest_run": "Our DFT code, r²SCAN+rVV10 finite-difference Γ-point phonons with their ground state (24 atoms, 36 k-points): 7.9 min on 16 vCPUs (AMD EPYC)"}, {"method": "r²SCAN, of the electrons alone, at long wavelengths", "program": "our DFT code", "structure_from": "r²SCAN+D4", "calculation": "the dielectric response", "qualified_as": {"refractive index along a": "not at the measured wavelength", "refractive index along b": "not at the measured wavelength", "refractive index along c": "not at the measured wavelength"}, "values": {"refractive index along a": 1.67, "refractive index along b": 1.65, "refractive index along c": 1.65}, "vCPU_hours": 1.9, "longest_run": "Our DFT code, r²SCAN+D4 finite-difference Γ-point phonons with their ground state (24 atoms, 36 k-points): 4.7 min on 16 vCPUs (Intel Xeon)"}], "hybrid functionals": [{"method": "B3LYP, of the electrons alone, at long wavelengths", "program": "our DFT code", "structure_from": "B3LYP", "calculation": "the dielectric response", "qualified_as": {"refractive index along a": "not at the measured wavelength", "refractive index along b": "not at the measured wavelength", "refractive index along c": "not at the measured wavelength"}, "values": {"refractive index along a": 1.61, "refractive index along b": 1.6, "refractive index along c": 1.61}, "vCPU_hours": 11, "longest_run": "Our DFT code, B3LYP DFPT Γ-point phonons with their ground state (24 atoms, 12 k-points): 29 min on 16 vCPUs (AMD EPYC)"}, {"method": "HSE06+D3, of the electrons alone, at long wavelengths", "program": "our DFT code", "structure_from": "HSE06+D3", "calculation": "the dielectric response", "qualified_as": {"refractive index along a": "not at the measured wavelength", "refractive index along b": "not at the measured wavelength", "refractive index along c": "not at the measured wavelength"}, "values": {"refractive index along a": 1.65, "refractive index along b": 1.63, "refractive index along c": 1.63}, "vCPU_hours": 8.1, "longest_run": "Our DFT code, HSE06+D3 DFPT Γ-point phonons with their ground state (24 atoms, 12 k-points): 17 min on 16 vCPUs (AMD EPYC)"}, {"method": "HSE06, of the electrons alone, at long wavelengths", "program": "our DFT code", "structure_from": "HSE06", "calculation": "the dielectric response", "qualified_as": {"refractive index along a": "not at the measured wavelength", "refractive index along b": "not at the measured wavelength", "refractive index along c": "not at the measured wavelength"}, "values": {"refractive index along a": 1.63, "refractive index along b": 1.61, "refractive index along c": 1.62}, "vCPU_hours": 7.4, "longest_run": "Our DFT code, HSE06 DFPT Γ-point phonons with their ground state (24 atoms, 12 k-points): 18 min on 16 vCPUs (AMD EPYC)"}, {"method": "HSEsol, of the electrons alone, at long wavelengths", "program": "our DFT code", "structure_from": "HSEsol", "calculation": "the dielectric response", "qualified_as": {"refractive index along a": "not at the measured wavelength", "refractive index along b": "not at the measured wavelength", "refractive index along c": "not at the measured wavelength"}, "values": {"refractive index along a": 1.65, "refractive index along b": 1.64, "refractive index along c": 1.64}, "vCPU_hours": 7.7, "longest_run": "Our DFT code, HSEsol DFPT Γ-point phonons with their ground state (24 atoms, 12 k-points): 18 min on 16 vCPUs (AMD EPYC)"}, {"method": "PBE0, of the electrons alone, at long wavelengths", "program": "our DFT code", "structure_from": "PBE0", "calculation": "the dielectric response", "qualified_as": {"refractive index along a": "not at the measured wavelength", "refractive index along b": "not at the measured wavelength", "refractive index along c": "not at the measured wavelength"}, "values": {"refractive index along a": 1.63, "refractive index along b": 1.61, "refractive index along c": 1.62}, "vCPU_hours": 7.3, "longest_run": "Our DFT code, PBE0 DFPT Γ-point phonons with their ground state (24 atoms, 12 k-points): 18 min on 16 vCPUs (AMD EPYC)"}, {"method": "r²SCAN0, of the electrons alone, at long wavelengths", "program": "our DFT code", "structure_from": "r²SCAN0", "calculation": "the dielectric response", "qualified_as": {"refractive index along a": "not at the measured wavelength", "refractive index along b": "not at the measured wavelength", "refractive index along c": "not at the measured wavelength"}, "values": {"refractive index along a": 1.62, "refractive index along b": 1.6, "refractive index along c": 1.61}, "vCPU_hours": 7.1, "longest_run": "Our DFT code, r²SCAN0 DFPT Γ-point phonons with their ground state (24 atoms, 12 k-points): 19 min on 16 vCPUs (AMD EPYC)"}, {"method": "r²SCANh, of the electrons alone, at long wavelengths", "program": "our DFT code", "structure_from": "r²SCANh", "calculation": "the dielectric response", "qualified_as": {"refractive index along a": "not at the measured wavelength", "refractive index along b": "not at the measured wavelength", "refractive index along c": "not at the measured wavelength"}, "values": {"refractive index along a": 1.64, "refractive index along b": 1.63, "refractive index along c": 1.63}, "vCPU_hours": 6.7, "longest_run": "Our DFT code, r²SCANh DFPT Γ-point phonons with their ground state (24 atoms, 12 k-points): 14 min on 16 vCPUs (AMD EPYC)"}]}}